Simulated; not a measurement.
{"formula": "Ba5Ta4O15", "space_group": "P-3m1", "property": "permittivity and refractive index", "units": {}, "notes": ["A static permittivity can change greatly with temperature where a phonon is soft.", "The starting structure is a measured one from the Crystallography Open Database, with 24 atoms in the primitive cell.", "A method without structure_from relaxed the crystal itself. Its time sums all of its runs on this crystal, with any search of magnetic orders. A method with structure_from starts from that ground state, whose runs its time leaves out, and so does one with relaxed_again_from, which then relaxes the crystal by its own method. Runs on elements and free atoms, which many crystals share, are mostly left out too. Machines differ, so like runs' times can differ severalfold. K-points are counted before symmetry."], "notes_on_several_methods": [{"methods": ["B3LYP", "HSE06", "HSE06+D3", "HSEsol", "PBE0", "r²SCAN0", "r²SCANh"], "note": "The force constants come from a coarser k-mesh than usual, and are corrected by the change that r²SCAN shows between the two."}, {"methods": ["B3LYP", "HSE06", "HSE06+D3", "HSEsol", "PBE0", "r²SCAN0", "r²SCANh"], "note": "Those differ slightly, which adds to the error of any difference between the runs, and can by itself fail a check."}], "caution": "Some of these results are doubtful; see the notes after them.", "measured": [{"quantity": "static permittivity", "value": 30.2, "conditions": "corrected for porosity, by microwave resonance, on a polycrystal", "source": "Jawahar, thesis, 2002"}], "calculated": {"the local density approximation": [{"method": "LDA", "program": "our DFT code", "structure_from": "LDA", "calculation": "the dielectric response", "caution": "Some of these results are doubtful; see the notes after them.", "values": {"static permittivity": 34.7}, "details": {"static permittivity": "a mean over directions, with 43 along a and 18.2 along c of the calculated P-3m1 cell"}, "minus_measured": {"static permittivity": 4.5}, "vCPU_hours": 0.16, "longest_run": "Our DFT code, LDA DFPT Γ-point phonons, permittivity and Born charges with their ground state (24 atoms, 36 k-points, further k-points of its own for the field's response): 37 s on 16 vCPUs (AMD EPYC)"}], "GGAs": [{"method": "BLYP", "program": "our DFT code", "structure_from": "BLYP", "calculation": "the dielectric response", "values": {"static permittivity": 85.0}, "details": {"static permittivity": "a mean over directions, with 115 along a and 24.3 along c of the calculated P-3m1 cell"}, "minus_measured": {"static permittivity": 54.8}, "vCPU_hours": 0.32, "longest_run": "Our DFT code, BLYP DFPT Γ-point phonons with their ground state (24 atoms, 108 k-points): 44 s on 16 vCPUs (AMD EPYC)"}, {"method": "PBE", "program": "our DFT code", "structure_from": "PBE", "calculation": "the dielectric response", "values": {"static permittivity": 54.2}, "details": {"static permittivity": "a mean over directions, with 70.1 along a and 22.5 along c of the calculated P-3m1 cell"}, "minus_measured": {"static permittivity": 24.0}, "vCPU_hours": 0.72, "longest_run": "Our DFT code, PBE DFPT Γ-point phonons, permittivity and Born charges with their ground state (24 atoms, 36 k-points, 160-point k-mesh for the field's response in a reduced basis): 2.7 min on 16 vCPUs (AMD EPYC)"}, {"method": "PBEsol", "program": "our DFT code", "structure_from": "PBEsol", "calculation": "the dielectric response", "caution": "Some of these results are doubtful; see the notes after them.", "values": {"static permittivity": 40.0}, "details": {"static permittivity": "a mean over directions, with 50.1 along a and 19.7 along c of the calculated P-3m1 cell"}, "minus_measured": {"static permittivity": 9.8}, "vCPU_hours": 0.19, "longest_run": "Our DFT code, PBEsol DFPT Γ-point phonons, permittivity and Born charges with their ground state (24 atoms, 36 k-points, further k-points of its own for the field's response): 42 s on 16 vCPUs (AMD EPYC)"}, {"method": "revPBE", "program": "our DFT code", "structure_from": "revPBE", "calculation": "the dielectric response", "values": {"static permittivity": 78.7}, "details": {"static permittivity": "a mean over directions, with 105 along a and 26 along c of the calculated P-3m1 cell"}, "minus_measured": {"static permittivity": 48.5}, "vCPU_hours": 0.32, "longest_run": "Our DFT code, revPBE DFPT Γ-point phonons with their ground state (24 atoms, 108 k-points): 46 s on 16 vCPUs (AMD EPYC)"}, {"method": "RPBE", "program": "our DFT code", "structure_from": "RPBE", "calculation": "the dielectric response", "values": {"static permittivity": 96.9}, "details": {"static permittivity": "a mean over directions, with 132 along a and 27.6 along c of the calculated P-3m1 cell"}, "minus_measured": {"static permittivity": 66.7}, "vCPU_hours": 0.31, "longest_run": "Our DFT code, RPBE DFPT Γ-point phonons with their ground state (24 atoms, 108 k-points): 43 s on 16 vCPUs (AMD EPYC)"}], "GGAs with dispersion forces": [{"method": "PBE+D3", "program": "our DFT code", "structure_from": "PBE+D3", "calculation": "the dielectric response", "caution": "Some of these results are doubtful; see the notes after them.", "values": {"static permittivity": 42.0}, "details": {"static permittivity": "a mean over directions, with 53 along a and 20.1 along c of the calculated P-3m1 cell"}, "minus_measured": {"static permittivity": 11.8}, "vCPU_hours": 0.62, "longest_run": "Our DFT code, PBE+D3 DFPT Γ-point phonons, permittivity and Born charges with their ground state (24 atoms, 36 k-points, 48-point k-mesh for the field's response in a reduced basis): 2.3 min on 16 vCPUs (AMD EPYC)"}, {"method": "revPBE+D3", "program": "our DFT code", "structure_from": "revPBE+D3", "calculation": "the dielectric response", "caution": "Some of these results are doubtful; see the notes after them.", "values": {"static permittivity": 42.5}, "details": {"static permittivity": "a mean over directions, with 53.6 along a and 20.3 along c of the calculated P-3m1 cell"}, "minus_measured": {"static permittivity": 12.3}, "vCPU_hours": 0.14, "longest_run": "Our DFT code, revPBE+D3 DFPT Γ-point phonons, permittivity and Born charges with their ground state (24 atoms, 36 k-points, further k-points of its own for the field's response): 31 s on 16 vCPUs (AMD EPYC)"}], "meta-GGAs": [{"method": "r²SCAN", "program": "our DFT code", "structure_from": "r²SCAN", "calculation": "the dielectric response", "values": {"static permittivity": 39.0}, "details": {"static permittivity": "a mean over directions, with 49 along a and 18.8 along c of the calculated P-3m1 cell"}, "minus_measured": {"static permittivity": 8.8}, "vCPU_hours": 0.25, "longest_run": "Our DFT code, r²SCAN DFPT Γ-point phonons, permittivity and Born charges with their ground state (24 atoms, 36 k-points, further k-points of its own for the field's response): 56 s on 16 vCPUs (AMD EPYC)"}, {"method": "r²SCAN", "program": "VASP 6.6.1", "structure_from": "r²SCAN", "calculation": "the dielectric response", "notes": ["VASP calculated the response to a field from finite fields, and the vibrations at Γ from displacements in r²SCAN, for the crystal as our DFT code relaxed it."], "values": {"static permittivity": 36.7}, "details": {"static permittivity": "a mean over directions, with 45.8 along a and 18.5 along c of the calculated P-3m1 cell"}, "minus_measured": {"static permittivity": 6.5}}, {"method": "r²SCAN+D3", "program": "our DFT code", "structure_from": "r²SCAN+D3", "calculation": "the dielectric response", "caution": "Some of these results are doubtful; see the notes after them.", "values": {"static permittivity": 35.5}, "details": {"static permittivity": "a mean over directions, with 44.3 along a and 18 along c of the calculated P-3m1 cell"}, "minus_measured": {"static permittivity": 5.3}, "vCPU_hours": 0.16, "longest_run": "Our DFT code, r²SCAN+D3 DFPT Γ-point phonons, permittivity and Born charges with their ground state (24 atoms, 36 k-points, further k-points of its own for the field's response): 36 s on 16 vCPUs (AMD EPYC)"}, {"method": "r²SCAN+D4", "program": "our DFT code", "structure_from": "r²SCAN+D4", "calculation": "the dielectric response", "values": {"static permittivity": 37.2}, "details": {"static permittivity": "a mean over directions, with 46.6 along a and 18.3 along c of the calculated P-3m1 cell"}, "minus_measured": {"static permittivity": 7.0}, "vCPU_hours": 0.49, "longest_run": "Our DFT code, r²SCAN+D4 finite-difference Γ-point phonons with their ground state (24 atoms, 36 k-points): 98 s on 16 vCPUs (AMD EPYC)"}, {"method": "r²SCAN+rVV10", "program": "our DFT code", "structure_from": "r²SCAN+rVV10", "calculation": "the dielectric response", "values": {"static permittivity": 34.0}, "details": {"static permittivity": "a mean over directions, with 42.1 along a and 17.6 along c of the calculated P-3m1 cell"}, "minus_measured": {"static permittivity": 3.8}, "vCPU_hours": 0.35, "longest_run": "Our DFT code, r²SCAN+rVV10 finite-difference Γ-point phonons with their ground state (24 atoms, 36 k-points): 68 s on 16 vCPUs (AMD EPYC)"}], "hybrid functionals": [{"method": "B3LYP", "program": "our DFT code", "structure_from": "B3LYP", "calculation": "the dielectric response", "caution": "Some of these results are doubtful; see the notes after them.", "values": {"static permittivity": 57.6}, "details": {"static permittivity": "a mean over directions, with 75.8 along a and 21.1 along c of the calculated P-3m1 cell"}, "minus_measured": {"static permittivity": 27.4}, "vCPU_hours": 11, "longest_run": "Our DFT code, B3LYP DFPT Γ-point phonons with their ground state (24 atoms, 18 k-points): 18 min on 32 vCPUs (Intel Xeon)"}, {"method": "HSE06", "program": "our DFT code", "structure_from": "HSE06", "calculation": "the dielectric response", "caution": "Some of these results are doubtful; see the notes after them.", "values": {"static permittivity": 43.0}, "details": {"static permittivity": "a mean over directions, with 54.7 along a and 19.8 along c of the calculated P-3m1 cell"}, "minus_measured": {"static permittivity": 12.8}, "vCPU_hours": 4.6, "longest_run": "Our DFT code, HSE06 DFPT Γ-point phonons with their ground state (24 atoms, 18 k-points): 5.5 min on 32 vCPUs (AMD EPYC)"}, {"method": "HSE06+D3", "program": "our DFT code", "structure_from": "HSE06+D3", "calculation": "the dielectric response", "caution": "Some of these results are doubtful; see the notes after them.", "values": {"static permittivity": 32.4}, "details": {"static permittivity": "a mean over directions, with 39.9 along a and 17.2 along c of the calculated P-3m1 cell"}, "minus_measured": {"static permittivity": 2.2}, "vCPU_hours": 3.8, "longest_run": "Our DFT code, HSE06+D3 DFPT Γ-point phonons with their ground state (24 atoms, 18 k-points): 5.4 min on 32 vCPUs (AMD EPYC)"}, {"method": "HSEsol", "program": "our DFT code", "structure_from": "HSEsol", "calculation": "the dielectric response", "caution": "Some of these results are doubtful; see the notes after them.", "values": {"static permittivity": 35.2}, "details": {"static permittivity": "a mean over directions, with 43.8 along a and 17.9 along c of the calculated P-3m1 cell"}, "minus_measured": {"static permittivity": 5.0}, "vCPU_hours": 7.2, "longest_run": "Our DFT code, HSEsol DFPT Γ-point phonons with their ground state (24 atoms, 18 k-points): 11 min on 32 vCPUs (AMD EPYC)"}, {"method": "PBE0", "program": "our DFT code", "structure_from": "PBE0", "calculation": "the dielectric response", "caution": "Some of these results are doubtful; see the notes after them.", "values": {"static permittivity": 42.1}, "details": {"static permittivity": "a mean over directions, with 53.4 along a and 19.5 along c of the calculated P-3m1 cell"}, "minus_measured": {"static permittivity": 11.9}, "vCPU_hours": 11, "longest_run": "Our DFT code, PBE0 DFPT Γ-point phonons with their ground state (24 atoms, 18 k-points): 19 min on 32 vCPUs (AMD EPYC)"}, {"method": "r²SCAN0", "program": "our DFT code", "structure_from": "r²SCAN0", "calculation": "the dielectric response", "caution": "Some of these results are doubtful; see the notes after them.", "values": {"static permittivity": 34.9}, "details": {"static permittivity": "a mean over directions, with 43.7 along a and 17.5 along c of the calculated P-3m1 cell"}, "minus_measured": {"static permittivity": 4.7}, "vCPU_hours": 10, "longest_run": "Our DFT code, r²SCAN0 DFPT Γ-point phonons with their ground state (24 atoms, 18 k-points): 17 min on 32 vCPUs (AMD EPYC)"}, {"method": "r²SCANh", "program": "our DFT code", "structure_from": "r²SCANh", "calculation": "the dielectric response", "caution": "Some of these results are doubtful; see the notes after them.", "values": {"static permittivity": 37.4}, "details": {"static permittivity": "a mean over directions, with 47 along a and 18.2 along c of the calculated P-3m1 cell"}, "minus_measured": {"static permittivity": 7.2}, "vCPU_hours": 9.7, "longest_run": "Our DFT code, r²SCANh DFPT Γ-point phonons with their ground state (24 atoms, 18 k-points): 17 min on 32 vCPUs (AMD EPYC)"}]}, "notes_on_the_results": {"notes_on_several_methods": [{"methods": ["LDA", "PBEsol", "PBE+D3", "revPBE+D3", "r²SCAN in our DFT code, on the structure from r²SCAN", "r²SCAN+D3"], "note": "The k-mesh may be coarse for the vibrations. It wasn't refined further, since a small error in their forces would change the static permittivity by under 4%."}, {"methods": ["B3LYP", "HSE06", "HSE06+D3", "HSEsol", "PBE0", "r²SCAN0", "r²SCANh"], "note": "The field's k-mesh was a little too coarse. So the response is corrected by two thirds of the change that r²SCAN shows from that mesh to a converged one, since HSE06's electronic permittivity changed by about that share in our tests."}]}}